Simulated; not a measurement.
{"formula": "UN", "space_group": "Fm-3m", "property": "magnetic order and moments", "units": {"spin moment of U": "μB"}, "notes": ["A real order can be non-collinear, or repeat over a longer distance than any of the few arrangements that are calculated.", "An ordered moment that is measured by neutrons includes the orbital part, and in an antiferromagnet is lowered by zero-point fluctuations of the spins, while a calculated one is the spin within a sphere.", "An atom's calculated moment is the spin within a sphere whose radius is about 0.4 of its shortest bond. That isn't what is measured: in an ionic crystal it leaves out part of the ion's spin, a tenth in one test. So no difference from a measured moment is worked out.", "A calculated order is given here only by its sort, so an antiferromagnetic one may have another pattern than the measured one.", "The measured volume is a single paper's, mostly at room temperature, and other papers' can differ from it by 1 or 2%.", "A ground state's magnetic order is among collinear orders.", "A ground state's spin moment of U is of the spin within an atomic sphere.", "A hybrid's magnetic order is among a few collinear orders from r²SCAN's search.", "The starting structure is a measured one from the Crystallography Open Database, with 2 atoms in the primitive cell.", "Each ground state has the lowest of a few collinear magnetic orders, which needn't be the real crystal's.", "A method without structure_from relaxed the crystal itself. Its time sums all of its runs on this crystal, with any search of magnetic orders. A method with structure_from starts from that ground state, whose runs its time leaves out, and so does one with relaxed_again_from, which then relaxes the crystal by its own method. Runs on elements and free atoms, which many crystals share, are mostly left out too. Machines differ, so like runs' times can differ severalfold. K-points are counted before symmetry."], "measured": [{"quantity": "magnetic order", "value": "antiferromagnetic", "conditions": "in a type-I pattern, at low temperature", "source": "quoted by Lu et al., arXiv:1005.5510, 2010"}, {"quantity": "ordered moment of U", "value": 0.75, "source": "quoted by Lawrence Bright et al., arXiv:1907.11685, 2019", "remark": "In U the orbital moment opposes the spin and is often the larger, so the measured moment can't be compared with a calculated spin, and any nearness of the two is chance."}], "calculated": {"the local density approximation": [{"method": "LDA", "program": "our DFT code", "values": {"magnetic order": "ferromagnetic", "spin moment of U": 0.82}, "volume_above_measured_percent": -6.3, "vCPU_hours": 1.3, "longest_run": "Our DFT code, LDA relaxation (4 atoms, 4,000 k-points, spin-polarised, 6 steps): 2.3 min on 16 vCPUs (AMD EPYC)"}], "GGAs": [{"method": "AM05", "program": "VASP 6.6.1", "values": {"magnetic order": "ferromagnetic", "spin moment of U": 0.79}, "volume_above_measured_percent": -5.7}, {"method": "BLYP", "program": "our DFT code", "values": {"magnetic order": "ferromagnetic", "spin moment of U": 1.21}, "volume_above_measured_percent": 4.2, "vCPU_hours": 0.58, "longest_run": "Our DFT code, BLYP relaxation (8 atoms, 324 k-points, spin-polarised, 6 steps): 53 s on 4 vCPUs (AMD EPYC)"}, {"method": "PBE", "program": "VASP 6.6.1", "values": {"magnetic order": "ferromagnetic", "spin moment of U": 1.04}, "volume_above_measured_percent": -1.6}, {"method": "PBE", "program": "our DFT code", "values": {"magnetic order": "ferromagnetic", "spin moment of U": 1.05}, "volume_above_measured_percent": -1.3, "vCPU_hours": 0.59, "longest_run": "Our DFT code, PBE relaxation (8 atoms, 432 k-points, spin-polarised, 6 steps): 39 s on 16 vCPUs (AMD EPYC)"}, {"method": "PBEsol", "program": "our DFT code", "values": {"magnetic order": "ferromagnetic", "spin moment of U": 0.89}, "volume_above_measured_percent": -4.8, "vCPU_hours": 0.78, "longest_run": "Our DFT code, PBEsol single point (8 atoms, 2,000 k-points, spin-polarised): 47 s on 16 vCPUs (Intel Xeon)"}, {"method": "PBEsol", "program": "VASP 6.6.1", "values": {"magnetic order": "ferromagnetic", "spin moment of U": 0.9}, "volume_above_measured_percent": -5.0}, {"method": "revPBE", "program": "our DFT code", "values": {"magnetic order": "ferromagnetic", "spin moment of U": 1.13}, "volume_above_measured_percent": 0.0, "vCPU_hours": 0.71, "longest_run": "Our DFT code, revPBE relaxation (8 atoms, 432 k-points, spin-polarised, 6 steps): 46 s on 16 vCPUs (Intel Xeon)"}, {"method": "RPBE", "program": "our DFT code", "values": {"magnetic order": "ferromagnetic", "spin moment of U": 1.15}, "volume_above_measured_percent": 0.4, "vCPU_hours": 0.69, "longest_run": "Our DFT code, RPBE relaxation (4 atoms, 4,000 k-points, spin-polarised, 5 steps): 70 s on 16 vCPUs (AMD EPYC)"}], "GGAs with dispersion forces": [{"method": "BEEF-vdW", "program": "VASP 6.6.1", "values": {"magnetic order": "ferromagnetic", "spin moment of U": 1.45}, "volume_above_measured_percent": 1.1}, {"method": "optB86b-vdW", "program": "VASP 6.6.1", "values": {"magnetic order": "ferromagnetic", "spin moment of U": 1.05}, "volume_above_measured_percent": -2.6}, {"method": "optB88-vdW", "program": "VASP 6.6.1", "values": {"magnetic order": "ferromagnetic", "spin moment of U": 1.12}, "volume_above_measured_percent": -0.7}, {"method": "PBE+D3", "program": "our DFT code", "values": {"magnetic order": "ferromagnetic", "spin moment of U": 0.97}, "volume_above_measured_percent": -3.7, "vCPU_hours": 0.76, "longest_run": "Our DFT code, PBE+D3 single point (8 atoms, 2,000 k-points, spin-polarised): 54 s on 16 vCPUs (Intel Xeon)"}, {"method": "rev-vdW-DF2", "program": "VASP 6.6.1", "values": {"magnetic order": "ferromagnetic", "spin moment of U": 1.05}, "volume_above_measured_percent": -2.6}, {"method": "revPBE+D3", "program": "our DFT code", "values": {"magnetic order": "ferromagnetic", "spin moment of U": 0.98}, "volume_above_measured_percent": -4.6, "vCPU_hours": 0.65, "longest_run": "Our DFT code, revPBE+D3 relaxation (4 atoms, 3,872 k-points, spin-polarised, 4 steps): 43 s on 16 vCPUs (Intel Xeon)"}, {"method": "rVV10", "program": "VASP 6.6.1", "values": {"magnetic order": "ferromagnetic", "spin moment of U": 1.12}, "volume_above_measured_percent": 2.2}, {"method": "vdW-DF-cx", "program": "VASP 6.6.1", "values": {"magnetic order": "ferromagnetic", "spin moment of U": 1.02}, "volume_above_measured_percent": -3.9}, {"method": "vdW-DF2", "program": "VASP 6.6.1", "qualified_as": {"magnetic order": "undecided"}, "values": {"magnetic order": "ferromagnetic", "spin moment of U": 1.51}, "volume_above_measured_percent": 8.7}, {"method": "vdW-DF3-opt2", "program": "VASP 6.6.1", "values": {"magnetic order": "ferromagnetic", "spin moment of U": 1.04}, "volume_above_measured_percent": -2.9}], "meta-GGAs": [{"method": "LAK", "program": "VASP 6.6.1", "values": {"magnetic order": "antiferromagnetic", "spin moment of U": 1.77}, "volume_above_measured_percent": 5.4}, {"method": "MS2", "program": "VASP 6.6.1", "notes": ["In our tests on magnetic metals, MS2's runs in VASP on one structure settled in states up to 0.17 eV per atom apart."], "values": {"magnetic order": "ferromagnetic", "spin moment of U": 1.02}, "volume_above_measured_percent": -4.5}, {"method": "OFR2", "program": "VASP 6.6.1", "values": {"magnetic order": "ferromagnetic", "spin moment of U": 1.0}, "volume_above_measured_percent": -3.4}, {"method": "revTPSS", "program": "VASP 6.6.1", "values": {"magnetic order": "ferromagnetic", "spin moment of U": 1.05}, "volume_above_measured_percent": -3.5}, {"method": "r²SCAN", "program": "our DFT code", "values": {"magnetic order": "antiferromagnetic", "spin moment of U": 1.55}, "volume_above_measured_percent": 1.2, "vCPU_hours": 1.3, "longest_run": "Our DFT code, r²SCAN relaxation (4 atoms, 4,000 k-points, spin-polarised, 4 steps): 80 s on 16 vCPUs (Intel Xeon)"}, {"method": "r²SCAN", "program": "VASP 6.6.1", "values": {"magnetic order": "antiferromagnetic", "spin moment of U": 1.53}, "volume_above_measured_percent": 0.8}, {"method": "r²SCAN+D3", "program": "our DFT code", "values": {"magnetic order": "antiferromagnetic", "spin moment of U": 1.51}, "volume_above_measured_percent": 0.0, "vCPU_hours": 1.1, "longest_run": "Our DFT code, r²SCAN+D3 relaxation (4 atoms, 4,000 k-points, spin-polarised, 4 steps): 1.9 min on 16 vCPUs (Intel Xeon)"}, {"method": "r²SCAN+D4", "program": "our DFT code", "values": {"magnetic order": "antiferromagnetic", "spin moment of U": 1.52}, "volume_above_measured_percent": 0.3, "vCPU_hours": 0.86, "longest_run": "Our DFT code, r²SCAN+D4 relaxation (4 atoms, 4,000 k-points, spin-polarised, 4 steps): 66 s on 16 vCPUs (Intel Xeon)"}, {"method": "r²SCAN+rVV10", "program": "our DFT code", "values": {"magnetic order": "antiferromagnetic", "spin moment of U": 1.5}, "volume_above_measured_percent": 0.1, "vCPU_hours": 1.2, "longest_run": "Our DFT code, r²SCAN+rVV10 relaxation (4 atoms, 864 k-points, spin-polarised, 6 steps): 88 s on 16 vCPUs (AMD EPYC)"}, {"method": "r²SCAN-L", "program": "VASP 6.6.1", "values": {"magnetic order": "antiferromagnetic", "spin moment of U": 1.49}, "volume_above_measured_percent": 2.2}, {"method": "SCAN", "program": "VASP 6.6.1", "notes": ["In our first four compounds of uranium, SCAN in VASP lay unusually far from r²SCAN, by 0.6 to 0.9 eV per U and 3 to 5% in volume. We haven't checked whether that comes from the functional or from its PAW file, which was made for PBE."], "values": {"magnetic order": "ferromagnetic", "spin moment of U": 1.08}, "volume_above_measured_percent": -3.7}], "hybrid functionals": [{"method": "B3LYP", "program": "our DFT code", "qualified_as": {"magnetic order": "undecided"}, "values": {"magnetic order": "ferrimagnetic", "spin moment of U": 1.78}, "volume_above_measured_percent": 7.3, "vCPU_hours": 54, "longest_run": "Our DFT code, B3LYP relaxation (4 atoms, 864 k-points, spin-polarised, 8 steps): 1.7 h on 16 vCPUs (AMD EPYC)"}, {"method": "HSE06", "program": "our DFT code", "qualified_as": {"magnetic order": "undecided"}, "values": {"magnetic order": "ferrimagnetic", "spin moment of U": 1.77}, "volume_above_measured_percent": 2.1, "vCPU_hours": 40, "longest_run": "Our DFT code, HSE06 relaxation (4 atoms, 864 k-points, spin-polarised, 7 steps): 1.7 h on 16 vCPUs (Intel Xeon)"}, {"method": "HSE06+D3", "program": "our DFT code", "values": {"magnetic order": "ferrimagnetic", "spin moment of U": 1.71}, "volume_above_measured_percent": -1.8, "vCPU_hours": 29, "longest_run": "Our DFT code, HSE06+D3 relaxation (4 atoms, 864 k-points, spin-polarised, 10 steps): 77 min on 16 vCPUs (AMD EPYC)"}, {"method": "HSEsol", "program": "our DFT code", "values": {"magnetic order": "ferrimagnetic", "spin moment of U": 1.72}, "volume_above_measured_percent": -0.6, "vCPU_hours": 45, "longest_run": "Our DFT code, HSEsol relaxation (4 atoms, 864 k-points, spin-polarised, 16 steps): 2.3 h on 16 vCPUs (AMD EPYC)"}, {"method": "PBE0", "program": "our DFT code", "qualified_as": {"magnetic order": "undecided"}, "values": {"magnetic order": "ferrimagnetic", "spin moment of U": 1.78}, "volume_above_measured_percent": 2.5, "vCPU_hours": 73, "longest_run": "Our DFT code, PBE0 single point (4 atoms, 864 k-points, spin-polarised): 2.1 h on 16 vCPUs (AMD EPYC)"}, {"method": "r²SCAN0", "program": "our DFT code", "qualified_as": {"magnetic order": "undecided"}, "values": {"magnetic order": "antiferromagnetic", "spin moment of U": 1.78}, "volume_above_measured_percent": 4.8, "vCPU_hours": 22, "longest_run": "Our DFT code, r²SCAN0 relaxation (4 atoms, 864 k-points, spin-polarised, 6 steps): 38 min on 16 vCPUs (AMD EPYC)"}, {"method": "r²SCANh", "program": "our DFT code", "values": {"magnetic order": "antiferromagnetic", "spin moment of U": 1.75}, "volume_above_measured_percent": 3.1, "vCPU_hours": 27, "longest_run": "Our DFT code, r²SCANh relaxation (4 atoms, 864 k-points, spin-polarised, 7 steps): 48 min on 16 vCPUs (AMD EPYC)", "notes_on_the_results": {"notes": ["Its relaxed structure has space group R-3m, to within 0.1 Å."]}}]}, "without_a_value": [{"methods": ["r²SCAN in ABINIT"], "why": "Our set-up doesn't run it."}], "notes_on_the_results": {"notes_on_several_methods": [{"methods": "all", "note": "The real moments on uranium, and their order, may be quite different, and in many such metals they vanish."}, {"methods": ["LAK", "r²SCAN", "r²SCAN+D3", "r²SCAN+D4", "r²SCAN+rVV10"], "note": "Its relaxed structure has space group R-3m."}, {"methods": ["B3LYP", "HSE06", "HSE06+D3", "HSEsol", "PBE0"], "note": "Its ground state is ferrimagnetic by opposed spins, unequal in size or number, on sites that are all alike in the starting structure."}]}}